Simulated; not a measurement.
{"formula": "Ni", "space_group": "Fm-3m", "property": "heat capacity and entropy", "units": {"heat capacity": "J/(K·mol of atoms)", "standard entropy": "J/(K·mol of atoms)"}, "notes": ["A measured heat capacity is at constant pressure, and so tends to lie above one at constant volume. It also includes any share of the spins and of the conduction electrons.", "A measured entropy includes any share of the spins and of the conduction electrons, and what expansion adds, which a value at a fixed volume leaves out.", "The starting structure is a measured one from the Crystallography Open Database, with 1 atom in the primitive cell.", "Each ground state has the lowest of a few collinear magnetic orders, which needn't be the real crystal's.", "A method without structure_from relaxed the crystal itself. Its time sums all of its runs on this crystal, with any search of magnetic orders. A method with structure_from starts from that ground state, whose runs its time leaves out, and so does one with relaxed_again_from, which then relaxes the crystal by its own method. Runs on elements and free atoms, which many crystals share, are mostly left out too. Machines differ, so like runs' times can differ severalfold. K-points are counted before symmetry."], "measured": [{"quantity": "heat capacity", "value": 26.1, "conditions": "at 298.15 K", "source": "quoted by the CRC Handbook of Chemistry and Physics, 2000"}, {"quantity": "standard entropy", "value": 29.9, "conditions": "at 298.15 K", "source": "quoted by the CRC Handbook of Chemistry and Physics, 2000"}], "calculated": {"learned potentials": [{"method": "PET-OMat, quasi-harmonic to first order, at constant pressure, on a structure that the potential relaxed and DFT didn't, at 300 K", "program": "the learned potential PET-OMat", "relaxed_again_from": "r²SCAN", "calculation": "quasi-harmonic phonons in a learned potential", "values": {"heat capacity": 23.3}, "minus_measured": {"heat capacity": -2.8}, "vCPU_hours": 0.032, "longest_run": "The learned potential PET-OMat, relaxation, and quasi-harmonic phonons in supercells (1-atom unit cell): 19 s on 4 vCPUs (Intel Xeon)"}], "GGAs": [{"method": "PBEsol, quasi-harmonic to first order, at constant pressure, with the electrons' part, if any, at 300 K, on the crystal relaxed again in that", "program": "The DFT code; the learned potential PET-OMat", "relaxed_again_from": "r²SCAN", "calculation": "quasi-harmonic phonons", "magnetic_order_of_its_ground_state": "ferromagnetic", "notes": ["Learned potentials only chose its wavevectors and screened its stability."], "values": {"heat capacity": 24.3}, "minus_measured": {"heat capacity": -1.8}, "vCPU_hours": 1.3, "longest_run": "PBEsol single point (6 atoms, 504 k-points, spin-polarised): 3.6 min on 4 vCPUs (Intel Xeon)"}], "meta-GGAs": [{"method": "r²SCAN, quasi-harmonic to first order, at constant pressure, with the electrons' part, if any, at 300 K", "program": "The DFT code; the learned potential PET-OMat", "structure_from": "r²SCAN", "calculation": "quasi-harmonic phonons", "magnetic_order_of_its_ground_state": "ferromagnetic", "notes": ["Learned potentials only chose its wavevectors and screened its stability."], "values": {"heat capacity": 24.2}, "minus_measured": {"heat capacity": -1.9}, "vCPU_hours": 2.3, "longest_run": "r²SCAN single point (6 atoms, 440 k-points, spin-polarised): 68 s on 16 vCPUs (Intel Xeon)"}]}, "without_a_value": [{"methods": ["quasi-harmonic phonons in a learned potential (potential: PET-MAD), on r²SCAN"], "why": "Our set-up doesn't run it: PET-MAD learned from calculations without spin."}, {"methods": ["quasi-harmonic phonons in a learned potential (potential: PET-OMAD), on r²SCAN"], "why": "Our set-up doesn't run it: PET-OMAD learned from calculations without spin."}]}